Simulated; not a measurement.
{"formula": "Fe3Al2Si3O12", "space_group": "Ia-3d", "property": "heat capacity and entropy", "units": {"heat capacity": "J/(K·mol of atoms)", "standard entropy": "J/(K·mol of atoms)"}, "notes": ["A measured heat capacity is at constant pressure, and so tends to lie above one at constant volume. It also includes any share of the spins and of the conduction electrons.", "A measured entropy includes any share of the spins and of the conduction electrons, and what expansion adds, which a value at a fixed volume leaves out.", "The starting structure is a measured one from the Crystallography Open Database, with 80 atoms in the primitive cell.", "The ground states with a U are in r²SCAN+U (U = 2.5 eV on Fe).", "Each ground state has the lowest of a few collinear magnetic orders, which needn't be the real crystal's.", "A method without structure_from relaxed the crystal itself. Its time sums all of its runs on this crystal, with any search of magnetic orders. A method with structure_from starts from that ground state, whose runs its time leaves out, and so does one with relaxed_again_from, which then relaxes the crystal by its own method. Runs on elements and free atoms, which many crystals share, are mostly left out too. Machines differ, so like runs' times can differ severalfold. K-points are counted before symmetry."], "measured": [{"quantity": "heat capacity", "value": 17.16, "conditions": "at 298 K", "source": "assessed by Robie and Hemingway, U.S. Geological Survey Bulletin 2131, 1995"}, {"quantity": "standard entropy", "value": 17.13, "conditions": "at 298 K", "source": "assessed by Robie and Hemingway, U.S. Geological Survey Bulletin 2131, 1995"}], "calculated": {"learned potentials": [{"method": "PET-OMat, quasi-harmonic to first order, at constant pressure, on a structure that the potential relaxed and DFT didn't, at 300 K", "program": "the learned potential PET-OMat", "relaxed_again_from": "r²SCAN+U", "calculation": "quasi-harmonic phonons in a learned potential", "values": {"heat capacity": 17.7}, "minus_measured": {"heat capacity": 0.5}, "vCPU_hours": 0.62, "longest_run": "The learned potential PET-OMat, relaxation, and quasi-harmonic phonons in supercells (80-atom unit cell): 2.1 min on 16 vCPUs (Intel Xeon)"}], "GGAs": [{"method": "PBEsol, quasi-harmonic to first order, at constant pressure, with the electrons' part, if any, at 300 K, on the crystal relaxed again in that", "program": "The DFT code; the learned potential PET-OMat", "relaxed_again_from": "r²SCAN+U", "calculation": "quasi-harmonic phonons", "magnetic_order_of_its_ground_state": "ferrimagnetic, undecided", "notes": ["Learned potentials only chose its wavevectors and screened its stability."], "values": {"heat capacity": 18.1}, "minus_measured": {"heat capacity": 0.9}, "vCPU_hours": 2881, "longest_run": "PBEsol single point (160 atoms, 18 k-points, spin-polarised): 87 min on 16 vCPUs (Intel Xeon)"}], "functionals with a Hubbard U": [{"method": "r²SCAN+U, quasi-harmonic to first order, at constant pressure, with the electrons' part, if any, at 300 K", "program": "The DFT code; the learned potential PET-OMat", "structure_from": "r²SCAN+U", "calculation": "quasi-harmonic phonons", "magnetic_order_of_its_ground_state": "ferrimagnetic, undecided", "notes": ["Learned potentials only chose its wavevectors and screened its stability."], "values": {"heat capacity": 17.0}, "minus_measured": {"heat capacity": -0.2}, "vCPU_hours": 432, "longest_run": "r²SCAN+U single point (160 atoms, 12 k-points, spin-polarised): 15 min on 16 vCPUs (Intel Xeon)"}]}, "without_a_value": [{"methods": ["quasi-harmonic phonons in a learned potential (potential: PET-MAD)"], "why": "Our set-up doesn't run it: PET-MAD learned from calculations without spin."}, {"methods": ["quasi-harmonic phonons in a learned potential (potential: PET-OMAD)"], "why": "Our set-up doesn't run it: PET-OMAD learned from calculations without spin."}]}